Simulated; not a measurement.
{"formula": "RbBr", "space_group": "Fm-3m", "property": "thermal expansion", "units": {"linear thermal expansion": "10⁻⁶/K"}, "notes": ["The starting structure is a measured one from the Crystallography Open Database, with 2 atoms in the primitive cell.", "A method without structure_from relaxed the crystal itself. Its time sums all of its runs on this crystal, with any search of magnetic orders. A method with structure_from starts from that ground state, whose runs its time leaves out, and so does one with relaxed_again_from, which then relaxes the crystal by its own method. Runs on elements and free atoms, which many crystals share, are mostly left out too. Machines differ, so like runs' times can differ severalfold. K-points are counted before symmetry."], "notes_on_several_methods": [{"methods": "all", "note": "This first-order formula was chosen here over the full quasi-harmonic one because it matched measured expansions better, and this crystal may have been among those compared."}], "measured": [{"quantity": "linear thermal expansion", "value": 37.5, "conditions": "at room temperature", "source": "quoted by Li, Journal of Physical and Chemical Reference Data, 1976"}, {"quantity": "Grüneisen parameter", "value": 1.5, "conditions": "at 298 K", "source": "quoted by Belomestnykh et al., 2004"}], "calculated": {"learned potentials": [{"method": "PET-MAD, quasi-harmonic to first order, on a structure that the potential relaxed and DFT didn't, at 300 K", "program": "the learned potential PET-MAD", "relaxed_again_from": "r²SCAN+rVV10", "calculation": "quasi-harmonic phonons in a learned potential", "values": {"linear thermal expansion": 31.1, "Grüneisen parameter": 1.17}, "minus_measured": {"linear thermal expansion": -6.4, "Grüneisen parameter": -0.33}, "vCPU_hours": 0.04, "longest_run": "The learned potential PET-MAD, relaxation, and quasi-harmonic phonons in supercells (2-atom unit cell): 26 s on 4 vCPUs (AMD EPYC)"}, {"method": "PET-OMAD, quasi-harmonic to first order, on a structure that the potential relaxed and DFT didn't, at 300 K", "program": "the learned potential PET-OMAD", "relaxed_again_from": "r²SCAN+rVV10", "calculation": "quasi-harmonic phonons in a learned potential", "values": {"linear thermal expansion": 39.8, "Grüneisen parameter": 1.57}, "minus_measured": {"linear thermal expansion": 2.3, "Grüneisen parameter": 0.07}, "vCPU_hours": 0.033, "longest_run": "The learned potential PET-OMAD, relaxation, and quasi-harmonic phonons in supercells (2-atom unit cell): 21 s on 4 vCPUs (AMD EPYC)"}, {"method": "PET-OMat, quasi-harmonic to first order, on a structure that the potential relaxed and DFT didn't, at 300 K", "program": "the learned potential PET-OMat", "relaxed_again_from": "r²SCAN+rVV10", "calculation": "quasi-harmonic phonons in a learned potential", "values": {"linear thermal expansion": 45.6, "Grüneisen parameter": 1.67}, "minus_measured": {"linear thermal expansion": 8.1, "Grüneisen parameter": 0.17}, "vCPU_hours": 0.038, "longest_run": "The learned potential PET-OMat, relaxation, and quasi-harmonic phonons in supercells (2-atom unit cell): 24 s on 4 vCPUs (AMD EPYC)"}], "GGAs": [{"method": "PBEsol, quasi-harmonic to first order, at 300 K, on the crystal relaxed again in that", "program": "The DFT code; the learned potential PET-OMAD; the learned potential PET-MAD; the learned potential PET-OMat", "relaxed_again_from": "r²SCAN+rVV10", "calculation": "quasi-harmonic phonons", "notes": ["Learned potentials only chose its wavevectors and screened its stability."], "values": {"linear thermal expansion": 40.0, "Grüneisen parameter": 1.59}, "minus_measured": {"linear thermal expansion": 2.5, "Grüneisen parameter": 0.09}, "vCPU_hours": 0.38, "longest_run": "PBEsol single point (12 atoms, 24 k-points, 528 eV cutoff): 11 s on 4 vCPUs (Intel Xeon)"}], "meta-GGAs": [{"method": "r²SCAN+rVV10, quasi-harmonic to first order, at 300 K", "program": "The DFT code; the learned potential PET-OMAD; the learned potential PET-MAD; the learned potential PET-OMat", "structure_from": "r²SCAN+rVV10", "calculation": "quasi-harmonic phonons", "notes": ["Learned potentials only chose its wavevectors and screened its stability."], "values": {"linear thermal expansion": 31.2, "Grüneisen parameter": 1.41}, "minus_measured": {"linear thermal expansion": -6.3, "Grüneisen parameter": -0.09}, "vCPU_hours": 7.6, "longest_run": "r²SCAN+rVV10 single point (12 atoms, 3×3×3 k-mesh): 6.6 min on 4 vCPUs (Intel Xeon)"}]}}